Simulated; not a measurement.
{"formula": "GaP", "space_group": "F-43m", "property": "spin–orbit splitting of the valence-band top", "units": {"spin–orbit splitting of the valence-band top": "eV"}, "notes": ["The starting structure is a measured one from the Crystallography Open Database, with 2 atoms in the primitive cell.", "A method without structure_from relaxed the crystal itself. Its time sums all of its runs on this crystal, with any search of magnetic orders. A method with structure_from starts from that ground state, whose runs its time leaves out, and so does one with relaxed_again_from, which then relaxes the crystal by its own method. Runs on elements and free atoms, which many crystals share, are mostly left out too. Machines differ, so like runs' times can differ severalfold. K-points are counted before symmetry."], "measured": [{"quantity": "spin–orbit splitting of the valence-band top", "value": 0.08, "conditions": "at room temperature, by spectroscopic ellipsometry, on a film", "source": "Bushell et al., Scientific Reports, 2019"}], "calculated": {"meta-GGAs": [{"method": "r²SCAN with spin–orbit coupling", "program": "dft", "structure_from": "r²SCAN", "calculation": "a study of the band edges with spin–orbit coupling", "values": {"spin–orbit splitting of the valence-band top": 0.0812}, "minus_measured": {"spin–orbit splitting of the valence-band top": 0.0012}, "vCPU_hours": 0.011, "longest_run": "r²SCAN+SOC single point with band energies (2 atoms, 6×6×6 k-mesh, with a search for the band edges over many further k-points): 10 s on 4 vCPUs (Intel Xeon)"}]}}